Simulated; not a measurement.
{"formula": "SiC", "space_group": "F-43m", "property": "heat capacity and entropy", "units": {"heat capacity": "J/(K·mol of atoms)", "standard entropy": "J/(K·mol of atoms)"}, "notes": ["A measured heat capacity is at constant pressure, and so tends to lie above one at constant volume. It also includes any share of the spins and of the conduction electrons.", "A measured entropy includes any share of the spins and of the conduction electrons, and what expansion adds, which a value at a fixed volume leaves out.", "The starting structure is a measured one from the Crystallography Open Database, with 2 atoms in the primitive cell.", "A method without structure_from relaxed the crystal itself. Its time sums all of its runs on this crystal, with any search of magnetic orders. A method with structure_from starts from that ground state, whose runs its time leaves out, and so does one with relaxed_again_from, which then relaxes the crystal by its own method. Runs on elements and free atoms, which many crystals share, are mostly left out too. Machines differ, so like runs' times can differ severalfold. K-points are counted before symmetry."], "measured": [{"quantity": "heat capacity", "value": 13.45, "conditions": "at 298.15 K, from a thermochemical table", "source": "quoted by the CRC Handbook of Chemistry and Physics, 2000"}, {"quantity": "standard entropy", "value": 8.3, "conditions": "at 298.15 K, from a thermochemical table", "source": "quoted by the CRC Handbook of Chemistry and Physics, 2000"}], "calculated": {"learned potentials": [{"method": "PET-MAD", "program": "the learned potential PET-MAD", "relaxed_again_from": "r²SCAN", "calculation": "harmonic phonons in a learned potential", "qualified_as": {"heat capacity": "harmonic, at constant volume, on a structure that the potential relaxed and DFT didn't, at 298 K", "standard entropy": "harmonic, on a structure that the potential relaxed and DFT didn't, at 298 K"}, "values": {"heat capacity": 13.8, "standard entropy": 8.73}, "minus_measured": {"heat capacity": 0.4, "standard entropy": 0.43}, "vCPU_hours": 0.037, "longest_run": "phonopy, phonon spectrum and thermal properties from given force constants (2 atoms): 2 s on 4 vCPUs (AMD EPYC)"}, {"method": "PET-MAD, quasi-harmonic to first order, at constant pressure, on a structure that the potential relaxed and DFT didn't, at 300 K", "program": "the learned potential PET-MAD", "relaxed_again_from": "r²SCAN", "calculation": "quasi-harmonic phonons in a learned potential", "values": {"heat capacity": 13.9}, "minus_measured": {"heat capacity": 0.5}, "vCPU_hours": 0.061, "longest_run": "The learned potential PET-MAD, relaxation, and quasi-harmonic phonons in supercells (2-atom unit cell): 42 s on 4 vCPUs (AMD EPYC)"}, {"method": "PET-OMAD", "program": "the learned potential PET-OMAD", "relaxed_again_from": "r²SCAN", "calculation": "harmonic phonons in a learned potential", "qualified_as": {"heat capacity": "harmonic, at constant volume, on a structure that the potential relaxed and DFT didn't, at 298 K", "standard entropy": "harmonic, on a structure that the potential relaxed and DFT didn't, at 298 K"}, "values": {"heat capacity": 13.6, "standard entropy": 8.71}, "minus_measured": {"heat capacity": 0.2, "standard entropy": 0.41}, "vCPU_hours": 0.026, "longest_run": "phonopy, phonon spectrum and thermal properties from given force constants (2 atoms): 2 s on 4 vCPUs (AMD EPYC)"}, {"method": "PET-OMAD, quasi-harmonic to first order, at constant pressure, on a structure that the potential relaxed and DFT didn't, at 300 K", "program": "the learned potential PET-OMAD", "relaxed_again_from": "r²SCAN", "calculation": "quasi-harmonic phonons in a learned potential", "values": {"heat capacity": 13.8}, "minus_measured": {"heat capacity": 0.4}, "vCPU_hours": 0.049, "longest_run": "The learned potential PET-OMAD, relaxation, and quasi-harmonic phonons in supercells (2-atom unit cell): 32 s on 4 vCPUs (AMD EPYC)"}, {"method": "PET-OMat", "program": "the learned potential PET-OMat", "relaxed_again_from": "r²SCAN", "calculation": "harmonic phonons in a learned potential", "qualified_as": {"heat capacity": "harmonic, at constant volume, on a structure that the potential relaxed and DFT didn't, at 298 K", "standard entropy": "harmonic, on a structure that the potential relaxed and DFT didn't, at 298 K"}, "values": {"heat capacity": 13.7, "standard entropy": 8.61}, "minus_measured": {"heat capacity": 0.2, "standard entropy": 0.31}, "vCPU_hours": 0.026, "longest_run": "phonopy, phonon spectrum and thermal properties from given force constants (2 atoms): 2 s on 4 vCPUs (AMD EPYC)"}, {"method": "PET-OMat, quasi-harmonic to first order, at constant pressure, on a structure that the potential relaxed and DFT didn't, at 300 K", "program": "the learned potential PET-OMat", "relaxed_again_from": "r²SCAN", "calculation": "quasi-harmonic phonons in a learned potential", "values": {"heat capacity": 13.9}, "minus_measured": {"heat capacity": 0.5}, "vCPU_hours": 0.049, "longest_run": "The learned potential PET-OMat, relaxation, and quasi-harmonic phonons in supercells (2-atom unit cell): 33 s on 4 vCPUs (AMD EPYC)"}], "GGAs": [{"method": "PBEsol, quasi-harmonic to first order, at constant pressure, with the electrons' part, if any, at 300 K, on the crystal relaxed again in that", "program": "The DFT code; the learned potential PET-OMAD; the learned potential PET-MAD; the learned potential PET-OMat", "relaxed_again_from": "r²SCAN", "calculation": "quasi-harmonic phonons", "notes": ["Learned potentials only chose its wavevectors and screened its stability."], "values": {"heat capacity": 13.7}, "minus_measured": {"heat capacity": 0.2}, "vCPU_hours": 0.31, "longest_run": "PBEsol single point (8 atoms, 300 k-points): 16 s on 4 vCPUs (Intel Xeon)"}], "meta-GGAs": [{"method": "r²SCAN, quasi-harmonic to first order, at constant pressure, with the electrons' part, if any, at 300 K", "program": "The DFT code; the learned potential PET-OMAD; the learned potential PET-MAD; the learned potential PET-OMat", "structure_from": "r²SCAN", "calculation": "quasi-harmonic phonons", "notes": ["Learned potentials only chose its wavevectors and screened its stability."], "values": {"heat capacity": 13.4}, "minus_measured": {"heat capacity": 0.0}, "vCPU_hours": 0.48, "longest_run": "r²SCAN single point (8 atoms, 300 k-points): 31 s on 4 vCPUs (Intel Xeon)"}]}}